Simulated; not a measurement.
{"formula": "CaAl2Si2O7(OH)2·H2O", "space_group": "Cmcm", "property": "cell", "units": {"volume": "Å³ per atom", "a": "Å", "b": "Å", "c": "Å"}, "notes": ["The measured volume is a single paper's, mostly at room temperature, and other papers' can differ from it by 1 or 2%.", "A calculated cell leaves out zero-point and thermal expansion, unless its method names them.", "The starting structure is a measured one from the Crystallography Open Database, with 38 atoms in the primitive cell.", "A method without structure_from relaxed the crystal itself. Its time sums all of its runs on this crystal, with any search of magnetic orders. A method with structure_from starts from that ground state, whose runs its time leaves out, and so does one with relaxed_again_from, which then relaxes the crystal by its own method. Runs on elements and free atoms, which many crystals share, are mostly left out too. Machines differ, so like runs' times can differ severalfold. K-points are counted before symmetry."], "measured": [{"quantity": "volume", "value": 8.88, "conditions": "at 295 K", "source": "Kolesov et al., European Journal of Mineralogy, 2007; COD 9010839"}, {"quantity": "a", "value": 5.85, "conditions": "at 295 K", "source": "Kolesov et al., European Journal of Mineralogy, 2007; COD 9010839"}, {"quantity": "b", "value": 8.79, "conditions": "at 295 K", "source": "Kolesov et al., European Journal of Mineralogy, 2007; COD 9010839"}, {"quantity": "c", "value": 13.122, "conditions": "at 295 K", "source": "Kolesov et al., European Journal of Mineralogy, 2007; COD 9010839"}], "calculated": {"the local density approximation": [{"method": "LDA", "program": "our DFT code", "values": {"volume": 8.57, "a": 5.745, "b": 8.727, "c": 12.985}, "minus_measured": {"volume": -0.31, "a": -0.105, "b": -0.063, "c": -0.137}, "volume_above_measured_percent": -3.5, "vCPU_hours": 0.16, "longest_run": "Our DFT code, LDA single point (38 atoms, 30 k-points, spin-polarised): 13 s on 4 vCPUs (AMD EPYC)"}], "GGAs": [{"method": "AM05", "program": "VASP 6.6.1", "values": {"volume": 8.95, "a": 5.843, "b": 8.858, "c": 13.14}, "minus_measured": {"volume": 0.07, "a": -0.007, "b": 0.068, "c": 0.018}, "volume_above_measured_percent": 0.8}, {"method": "BLYP", "program": "our DFT code", "values": {"volume": 9.39, "a": 5.945, "b": 9, "c": 13.334}, "minus_measured": {"volume": 0.51, "a": 0.095, "b": 0.21, "c": 0.212}, "volume_above_measured_percent": 5.7, "vCPU_hours": 0.24, "longest_run": "Our DFT code, BLYP single point (38 atoms, 147 k-points): 22 s on 16 vCPUs (AMD EPYC)"}, {"method": "PBE", "program": "our DFT code", "values": {"volume": 9.18, "a": 5.898, "b": 8.928, "c": 13.246}, "minus_measured": {"volume": 0.3, "a": 0.048, "b": 0.138, "c": 0.124}, "volume_above_measured_percent": 3.4, "vCPU_hours": 0.33, "longest_run": "Our DFT code, PBE relaxation (38 atoms, 30 k-points, 7 steps): 30 s on 16 vCPUs (AMD EPYC)"}, {"method": "PBEsol", "program": "our DFT code", "values": {"volume": 8.87, "a": 5.824, "b": 8.826, "c": 13.116}, "minus_measured": {"volume": -0.01, "a": -0.026, "b": 0.036, "c": -0.006}, "volume_above_measured_percent": -0.1, "vCPU_hours": 0.31, "longest_run": "Our DFT code, PBEsol single point with band energies (38 atoms, 30 k-points, bands at 58 k-points): 35 s on 16 vCPUs (AMD EPYC)"}, {"method": "revPBE", "program": "our DFT code", "values": {"volume": 9.41, "a": 5.952, "b": 9.011, "c": 13.338}, "minus_measured": {"volume": 0.53, "a": 0.102, "b": 0.221, "c": 0.216}, "volume_above_measured_percent": 6.0, "vCPU_hours": 0.16, "longest_run": "Our DFT code, revPBE single point (38 atoms, 30 k-points, spin-polarised): 13 s on 4 vCPUs (AMD EPYC)"}, {"method": "RPBE", "program": "our DFT code", "values": {"volume": 9.49, "a": 5.971, "b": 9.037, "c": 13.371}, "minus_measured": {"volume": 0.61, "a": 0.121, "b": 0.247, "c": 0.249}, "volume_above_measured_percent": 6.9, "vCPU_hours": 0.17, "longest_run": "Our DFT code, RPBE single point (38 atoms, 30 k-points, spin-polarised): 15 s on 4 vCPUs (AMD EPYC)"}], "GGAs with dispersion forces": [{"method": "BEEF-vdW", "program": "VASP 6.6.1", "values": {"volume": 9.24, "a": 5.915, "b": 8.935, "c": 13.282}, "minus_measured": {"volume": 0.36, "a": 0.065, "b": 0.145, "c": 0.16}, "volume_above_measured_percent": 4.0}, {"method": "optB86b-vdW", "program": "VASP 6.6.1", "values": {"volume": 8.97, "a": 5.844, "b": 8.849, "c": 13.187}, "minus_measured": {"volume": 0.09, "a": -0.006, "b": 0.059, "c": 0.065}, "volume_above_measured_percent": 1.1}, {"method": "optB88-vdW", "program": "VASP 6.6.1", "values": {"volume": 9.02, "a": 5.854, "b": 8.863, "c": 13.207}, "minus_measured": {"volume": 0.14, "a": 0.004, "b": 0.073, "c": 0.085}, "volume_above_measured_percent": 1.6}, {"method": "PBE+D3", "program": "our DFT code", "values": {"volume": 8.96, "a": 5.843, "b": 8.846, "c": 13.172}, "minus_measured": {"volume": 0.08, "a": -0.007, "b": 0.056, "c": 0.05}, "volume_above_measured_percent": 0.9, "vCPU_hours": 0.25, "longest_run": "Our DFT code, PBE+D3 relaxation (38 atoms, 30 k-points, 7 steps): 29 s on 16 vCPUs (AMD EPYC)"}, {"method": "rev-vdW-DF2", "program": "VASP 6.6.1", "values": {"volume": 8.99, "a": 5.849, "b": 8.855, "c": 13.191}, "minus_measured": {"volume": 0.11, "a": -0.001, "b": 0.065, "c": 0.069}, "volume_above_measured_percent": 1.3}, {"method": "revPBE+D3", "program": "our DFT code", "values": {"volume": 8.95, "a": 5.838, "b": 8.837, "c": 13.188}, "minus_measured": {"volume": 0.07, "a": -0.012, "b": 0.047, "c": 0.066}, "volume_above_measured_percent": 0.8, "vCPU_hours": 0.26, "longest_run": "Our DFT code, revPBE+D3 single point with band energies (38 atoms, 32 k-points, bands at 58 k-points): 36 s on 16 vCPUs (AMD EPYC)"}, {"method": "rVV10", "program": "VASP 6.6.1", "values": {"volume": 9.14, "a": 5.884, "b": 8.899, "c": 13.263}, "minus_measured": {"volume": 0.26, "a": 0.034, "b": 0.109, "c": 0.141}, "volume_above_measured_percent": 2.9}, {"method": "vdW-DF-cx", "program": "VASP 6.6.1", "values": {"volume": 8.93, "a": 5.835, "b": 8.836, "c": 13.166}, "minus_measured": {"volume": 0.05, "a": -0.015, "b": 0.046, "c": 0.044}, "volume_above_measured_percent": 0.6}, {"method": "vdW-DF2", "program": "VASP 6.6.1", "values": {"volume": 9.42, "a": 5.95, "b": 8.992, "c": 13.384}, "minus_measured": {"volume": 0.54, "a": 0.1, "b": 0.202, "c": 0.262}, "volume_above_measured_percent": 6.1}, {"method": "vdW-DF3-opt2", "program": "VASP 6.6.1", "values": {"volume": 8.94, "a": 5.837, "b": 8.838, "c": 13.171}, "minus_measured": {"volume": 0.06, "a": -0.013, "b": 0.048, "c": 0.049}, "volume_above_measured_percent": 0.7}], "meta-GGAs": [{"method": "LAK", "program": "VASP 6.6.1", "values": {"volume": 8.95, "a": 5.843, "b": 8.841, "c": 13.174}, "minus_measured": {"volume": 0.07, "a": -0.007, "b": 0.051, "c": 0.052}, "volume_above_measured_percent": 0.9}, {"method": "MS2", "program": "VASP 6.6.1", "values": {"volume": 8.88, "a": 5.833, "b": 8.817, "c": 13.123}, "minus_measured": {"volume": 0.0, "a": -0.017, "b": 0.027, "c": 0.001}, "volume_above_measured_percent": 0.0}, {"method": "revTPSS", "program": "VASP 6.6.1", "values": {"volume": 8.99, "a": 5.851, "b": 8.853, "c": 13.185}, "minus_measured": {"volume": 0.11, "a": 0.001, "b": 0.063, "c": 0.063}, "volume_above_measured_percent": 1.2}, {"method": "r²SCAN", "program": "our DFT code", "values": {"volume": 8.88, "a": 5.823, "b": 8.824, "c": 13.136}, "minus_measured": {"volume": 0.0, "a": -0.027, "b": 0.034, "c": 0.014}, "volume_above_measured_percent": 0.0, "vCPU_hours": 0.26, "longest_run": "Our DFT code, r²SCAN single point (38 atoms, 147 k-points): 25 s on 16 vCPUs (AMD EPYC)"}, {"method": "r²SCAN", "program": "VASP 6.6.1", "values": {"volume": 8.86, "a": 5.817, "b": 8.822, "c": 13.129}, "minus_measured": {"volume": -0.02, "a": -0.033, "b": 0.032, "c": 0.007}, "volume_above_measured_percent": -0.2}, {"method": "r²SCAN+D3", "program": "our DFT code", "values": {"volume": 8.79, "a": 5.799, "b": 8.791, "c": 13.101}, "minus_measured": {"volume": -0.09, "a": -0.051, "b": 0.001, "c": -0.021}, "volume_above_measured_percent": -1.0, "vCPU_hours": 0.31, "longest_run": "Our DFT code, r²SCAN+D3 single point with band energies (38 atoms, 30 k-points, bands at 58 k-points): 39 s on 16 vCPUs (AMD EPYC)"}, {"method": "r²SCAN+D4", "program": "our DFT code", "values": {"volume": 8.8, "a": 5.803, "b": 8.796, "c": 13.107}, "minus_measured": {"volume": -0.08, "a": -0.047, "b": 0.006, "c": -0.015}, "volume_above_measured_percent": -0.9, "vCPU_hours": 0.21, "longest_run": "Our DFT code, r²SCAN+D4 single point (38 atoms, 30 k-points, spin-polarised): 21 s on 4 vCPUs (AMD EPYC)"}, {"method": "r²SCAN+rVV10", "program": "our DFT code", "values": {"volume": 8.8, "a": 5.802, "b": 8.793, "c": 13.111}, "minus_measured": {"volume": -0.08, "a": -0.048, "b": 0.003, "c": -0.011}, "volume_above_measured_percent": -0.9, "vCPU_hours": 0.3, "longest_run": "Our DFT code, r²SCAN+rVV10 single point (38 atoms, 30 k-points, spin-polarised): 19 s on 16 vCPUs (Intel Xeon)"}, {"method": "SCAN", "program": "VASP 6.6.1", "values": {"volume": 8.81, "a": 5.805, "b": 8.803, "c": 13.102}, "minus_measured": {"volume": -0.07, "a": -0.045, "b": 0.013, "c": -0.02}, "volume_above_measured_percent": -0.8}], "hybrid functionals": [{"method": "B3LYP", "program": "our DFT code", "values": {"volume": 9.09, "a": 5.878, "b": 8.902, "c": 13.208}, "minus_measured": {"volume": 0.21, "a": 0.028, "b": 0.112, "c": 0.086}, "volume_above_measured_percent": 2.4, "vCPU_hours": 0.63, "longest_run": "Our DFT code, B3LYP relaxation (38 atoms, 12 k-points, 6 steps): 53 s on 16 vCPUs (Intel Xeon)"}, {"method": "HSE06", "program": "our DFT code", "values": {"volume": 8.91, "a": 5.835, "b": 8.84, "c": 13.126}, "minus_measured": {"volume": 0.03, "a": -0.015, "b": 0.05, "c": 0.004}, "volume_above_measured_percent": 0.3, "vCPU_hours": 1.1, "longest_run": "Our DFT code, HSE06 relaxation (38 atoms, 12 k-points, 6 steps): 2.5 min on 16 vCPUs (Intel Xeon)"}, {"method": "HSE06+D3", "program": "our DFT code", "values": {"volume": 8.7, "a": 5.781, "b": 8.761, "c": 13.049}, "minus_measured": {"volume": -0.18, "a": -0.069, "b": -0.029, "c": -0.073}, "volume_above_measured_percent": -2.1, "vCPU_hours": 1.2, "longest_run": "Our DFT code, HSE06+D3 relaxation (38 atoms, 12 k-points, 6 steps): 2.2 min on 16 vCPUs (Intel Xeon)"}, {"method": "HSEsol", "program": "our DFT code", "values": {"volume": 8.69, "a": 5.783, "b": 8.766, "c": 13.036}, "minus_measured": {"volume": -0.19, "a": -0.067, "b": -0.024, "c": -0.086}, "volume_above_measured_percent": -2.1, "vCPU_hours": 2.5, "longest_run": "Our DFT code, HSEsol relaxation (38 atoms, 12 k-points, 9 steps): 7.1 min on 16 vCPUs (Intel Xeon)"}, {"method": "PBE0", "program": "our DFT code", "values": {"volume": 8.9, "a": 5.832, "b": 8.837, "c": 13.123}, "minus_measured": {"volume": 0.02, "a": -0.018, "b": 0.047, "c": 0.001}, "volume_above_measured_percent": 0.2, "vCPU_hours": 0.73, "longest_run": "Our DFT code, PBE0 relaxation (38 atoms, 12 k-points, 5 steps): 71 s on 16 vCPUs (Intel Xeon)"}, {"method": "r²SCAN0", "program": "our DFT code", "values": {"volume": 8.74, "a": 5.79, "b": 8.776, "c": 13.068}, "minus_measured": {"volume": -0.14, "a": -0.06, "b": -0.014, "c": -0.054}, "volume_above_measured_percent": -1.6, "vCPU_hours": 0.79, "longest_run": "Our DFT code, r²SCAN0 relaxation (38 atoms, 12 k-points, 7 steps): 79 s on 16 vCPUs (Intel Xeon)"}, {"method": "r²SCANh", "program": "our DFT code", "values": {"volume": 8.82, "a": 5.809, "b": 8.806, "c": 13.108}, "minus_measured": {"volume": -0.06, "a": -0.041, "b": 0.016, "c": -0.014}, "volume_above_measured_percent": -0.6, "vCPU_hours": 0.59, "longest_run": "Our DFT code, r²SCANh relaxation (38 atoms, 12 k-points, 6 steps): 42 s on 16 vCPUs (AMD EPYC)"}]}, "without_a_value": [{"methods": ["OFR2 in VASP"], "why": "Our set-up doesn't run it."}, {"methods": ["AFQMC on the volume, on r²SCAN in our DFT code"], "why": "Our set-up doesn't run it: Its cell has over 168 electrons to be walked, which is too many for the memory that a run is given here."}]}